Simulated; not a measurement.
{"formula": "DyNiSb", "space_group": "F-43m", "property": "cell", "units": {"volume": "Å³ per atom", "a": "Å"}, "notes": ["The measured volume is a single paper's, mostly at room temperature, and other papers' can differ from it by 1 or 2%.", "A calculated cell leaves out zero-point and thermal expansion, unless its method names them.", "The starting structure is a measured one from the Crystallography Open Database, with 3 atoms in the primitive cell.", "Our PAW files hold the 4f electrons of Dy in the core, as those of a trivalent ion, so its 4f moments and levels are left out unless a method treats that shell by name.", "The ground states with a U are in PBE+U (U = 6.2 eV on Ni).", "A method without structure_from relaxed the crystal itself. Its time sums all of its runs on this crystal, with any search of magnetic orders. A method with structure_from starts from that ground state, whose runs its time leaves out, and so does one with relaxed_again_from, which then relaxes the crystal by its own method. Runs on elements and free atoms, which many crystals share, are mostly left out too. Machines differ, so like runs' times can differ severalfold. K-points are counted before symmetry."], "measured": [{"quantity": "volume", "value": 20.92, "conditions": "at an unlisted temperature", "source": "Proc. Rare Earth Res. Conf., 11th 2, 642, 1974; COD 1524279"}, {"quantity": "a", "value": 6.308, "conditions": "at an unlisted temperature", "source": "Proc. Rare Earth Res. Conf., 11th 2, 642, 1974; COD 1524279"}], "calculated": {"the local density approximation": [{"method": "LDA", "program": "our DFT code", "values": {"volume": 19.78, "a": 6.191}, "minus_measured": {"volume": -1.14, "a": -0.117}, "volume_above_measured_percent": -5.5, "vCPU_hours": 0.02, "longest_run": "Our DFT code, LDA relaxation (3 atoms, 7×7×7 k-mesh, 5 steps): 4 s on 4 vCPUs (AMD EPYC)"}], "GGAs": [{"method": "AM05", "program": "VASP 6.6.1", "values": {"volume": 20.37, "a": 6.253}, "minus_measured": {"volume": -0.55, "a": -0.055}, "volume_above_measured_percent": -2.6}, {"method": "BLYP", "program": "our DFT code", "values": {"volume": 22.55, "a": 6.468}, "minus_measured": {"volume": 1.63, "a": 0.16}, "volume_above_measured_percent": 7.8, "vCPU_hours": 0.026, "longest_run": "Our DFT code, BLYP relaxation (3 atoms, 7×7×7 k-mesh, 6 steps): 5 s on 4 vCPUs (AMD EPYC)"}, {"method": "PBE", "program": "VASP 6.6.1", "values": {"volume": 21.39, "a": 6.355}, "minus_measured": {"volume": 0.47, "a": 0.047}, "volume_above_measured_percent": 2.2}, {"method": "PBE", "program": "our DFT code", "values": {"volume": 21.38, "a": 6.354}, "minus_measured": {"volume": 0.46, "a": 0.046}, "volume_above_measured_percent": 2.2, "vCPU_hours": 0.02, "longest_run": "Our DFT code, PBE single point (3 atoms, 5×5×5 k-mesh, spin-polarised): 4 s on 4 vCPUs (Intel Xeon)"}, {"method": "PBEsol", "program": "our DFT code", "values": {"volume": 20.4, "a": 6.255}, "minus_measured": {"volume": -0.52, "a": -0.053}, "volume_above_measured_percent": -2.5, "vCPU_hours": 0.019, "longest_run": "Our DFT code, PBEsol single point (3 atoms, 5×5×5 k-mesh, spin-polarised): 4 s on 4 vCPUs (Intel Xeon)"}, {"method": "PBEsol", "program": "VASP 6.6.1", "values": {"volume": 20.41, "a": 6.257}, "minus_measured": {"volume": -0.51, "a": -0.051}, "volume_above_measured_percent": -2.4}, {"method": "revPBE", "program": "our DFT code", "values": {"volume": 21.81, "a": 6.397}, "minus_measured": {"volume": 0.89, "a": 0.089}, "volume_above_measured_percent": 4.3, "vCPU_hours": 0.02, "longest_run": "Our DFT code, revPBE single point (3 atoms, 5×5×5 k-mesh, spin-polarised): 4 s on 4 vCPUs (Intel Xeon)"}, {"method": "RPBE", "program": "our DFT code", "values": {"volume": 21.99, "a": 6.414}, "minus_measured": {"volume": 1.07, "a": 0.106}, "volume_above_measured_percent": 5.1, "vCPU_hours": 0.022, "longest_run": "Our DFT code, RPBE single point (3 atoms, 5×5×5 k-mesh, spin-polarised): 4 s on 4 vCPUs (Intel Xeon)"}], "GGAs with dispersion forces": [{"method": "BEEF-vdW", "program": "VASP 6.6.1", "values": {"volume": 21.67, "a": 6.383}, "minus_measured": {"volume": 0.75, "a": 0.075}, "volume_above_measured_percent": 3.6}, {"method": "optB86b-vdW", "program": "VASP 6.6.1", "values": {"volume": 20.87, "a": 6.304}, "minus_measured": {"volume": -0.05, "a": -0.004}, "volume_above_measured_percent": -0.2}, {"method": "optB88-vdW", "program": "VASP 6.6.1", "values": {"volume": 21.24, "a": 6.34}, "minus_measured": {"volume": 0.32, "a": 0.032}, "volume_above_measured_percent": 1.5}, {"method": "PBE+D3", "program": "our DFT code", "values": {"volume": 20.54, "a": 6.27}, "minus_measured": {"volume": -0.38, "a": -0.038}, "volume_above_measured_percent": -1.8, "vCPU_hours": 0.022, "longest_run": "Our DFT code, PBE+D3 single point (3 atoms, 5×5×5 k-mesh, spin-polarised): 4 s on 4 vCPUs (Intel Xeon)"}, {"method": "rev-vdW-DF2", "program": "VASP 6.6.1", "values": {"volume": 20.87, "a": 6.304}, "minus_measured": {"volume": -0.05, "a": -0.004}, "volume_above_measured_percent": -0.2}, {"method": "revPBE+D3", "program": "our DFT code", "values": {"volume": 20.23, "a": 6.238}, "minus_measured": {"volume": -0.69, "a": -0.07}, "volume_above_measured_percent": -3.3, "vCPU_hours": 0.022, "longest_run": "Our DFT code, revPBE+D3 relaxation (3 atoms, 7×7×7 k-mesh, 5 steps): 5 s on 4 vCPUs (AMD EPYC)"}, {"method": "rVV10", "program": "VASP 6.6.1", "values": {"volume": 21.84, "a": 6.4}, "minus_measured": {"volume": 0.92, "a": 0.092}, "volume_above_measured_percent": 4.4}, {"method": "vdW-DF-cx", "program": "VASP 6.6.1", "values": {"volume": 20.53, "a": 6.269}, "minus_measured": {"volume": -0.39, "a": -0.039}, "volume_above_measured_percent": -1.9}, {"method": "vdW-DF2", "program": "VASP 6.6.1", "values": {"volume": 23.23, "a": 6.532}, "minus_measured": {"volume": 2.31, "a": 0.224}, "volume_above_measured_percent": 11.0}, {"method": "vdW-DF3-opt2", "program": "VASP 6.6.1", "values": {"volume": 20.83, "a": 6.299}, "minus_measured": {"volume": -0.09, "a": -0.009}, "volume_above_measured_percent": -0.4}], "meta-GGAs": [{"method": "LAK", "program": "VASP 6.6.1", "values": {"volume": 21.9, "a": 6.406}, "minus_measured": {"volume": 0.98, "a": 0.098}, "volume_above_measured_percent": 4.7}, {"method": "MS2", "program": "VASP 6.6.1", "values": {"volume": 20.4, "a": 6.256}, "minus_measured": {"volume": -0.52, "a": -0.052}, "volume_above_measured_percent": -2.4}, {"method": "revTPSS", "program": "VASP 6.6.1", "values": {"volume": 20.44, "a": 6.26}, "minus_measured": {"volume": -0.48, "a": -0.048}, "volume_above_measured_percent": -2.3}, {"method": "r²SCAN", "program": "our DFT code", "values": {"volume": 20.92, "a": 6.308}, "minus_measured": {"volume": 0.0, "a": 0.0}, "volume_above_measured_percent": 0.0}, {"method": "r²SCAN", "program": "VASP 6.6.1", "values": {"volume": 20.95, "a": 6.311}, "minus_measured": {"volume": 0.03, "a": 0.003}, "volume_above_measured_percent": 0.2}, {"method": "r²SCAN+D3", "program": "our DFT code", "values": {"volume": 20.57, "a": 6.273}, "minus_measured": {"volume": -0.35, "a": -0.035}, "volume_above_measured_percent": -1.7, "vCPU_hours": 0.038, "longest_run": "Our DFT code, r²SCAN+D3 single point (3 atoms, 864 k-points): 6 s on 4 vCPUs (Intel Xeon)"}, {"method": "r²SCAN+D4", "program": "our DFT code", "values": {"volume": 20.73, "a": 6.289}, "minus_measured": {"volume": -0.19, "a": -0.019}, "volume_above_measured_percent": -0.9, "vCPU_hours": 0.031, "longest_run": "Our DFT code, r²SCAN+D4 single point (3 atoms, 864 k-points): 6 s on 4 vCPUs (Intel Xeon)"}, {"method": "r²SCAN+rVV10", "program": "our DFT code", "values": {"volume": 20.66, "a": 6.282}, "minus_measured": {"volume": -0.26, "a": -0.026}, "volume_above_measured_percent": -1.2}], "functionals with a Hubbard U": [{"method": "PBE+U", "program": "our DFT code", "values": {"volume": 21.58, "a": 6.374}, "minus_measured": {"volume": 0.66, "a": 0.066}, "volume_above_measured_percent": 3.2, "vCPU_hours": 0.068, "longest_run": "Our DFT code, PBE+U relaxation (3 atoms, 15×15×15 k-mesh, 4 steps): 17 s on 4 vCPUs (AMD EPYC)"}], "hybrid functionals": [{"method": "B3LYP", "program": "our DFT code", "values": {"volume": 21.84, "a": 6.399}, "minus_measured": {"volume": 0.92, "a": 0.091}, "volume_above_measured_percent": 4.4, "vCPU_hours": 0.66, "longest_run": "Our DFT code, B3LYP relaxation (3 atoms, 5×5×5 k-mesh, 4 steps): 88 s on 16 vCPUs (Intel Xeon)"}, {"method": "HSE06", "program": "our DFT code", "values": {"volume": 20.88, "a": 6.304}, "minus_measured": {"volume": -0.04, "a": -0.004}, "volume_above_measured_percent": -0.2}, {"method": "HSE06+D3", "program": "our DFT code", "values": {"volume": 19.78, "a": 6.191}, "minus_measured": {"volume": -1.14, "a": -0.117}, "volume_above_measured_percent": -5.5, "vCPU_hours": 0.64, "longest_run": "Our DFT code, HSE06+D3 relaxation (3 atoms, 5×5×5 k-mesh, 5 steps): 82 s on 16 vCPUs (Intel Xeon)"}, {"method": "HSEsol", "program": "our DFT code", "values": {"volume": 20.24, "a": 6.239}, "minus_measured": {"volume": -0.68, "a": -0.069}, "volume_above_measured_percent": -3.3, "vCPU_hours": 0.48, "longest_run": "Our DFT code, HSEsol relaxation (3 atoms, 5×5×5 k-mesh, 5 steps): 47 s on 16 vCPUs (Intel Xeon)"}, {"method": "PBE0", "program": "our DFT code", "values": {"volume": 20.86, "a": 6.303}, "minus_measured": {"volume": -0.06, "a": -0.005}, "volume_above_measured_percent": -0.3, "vCPU_hours": 0.51, "longest_run": "Our DFT code, PBE0 relaxation (3 atoms, 5×5×5 k-mesh, 4 steps): 41 s on 16 vCPUs (Intel Xeon)"}, {"method": "r²SCAN0", "program": "our DFT code", "values": {"volume": 20.66, "a": 6.282}, "minus_measured": {"volume": -0.26, "a": -0.026}, "volume_above_measured_percent": -1.2, "vCPU_hours": 0.51, "longest_run": "Our DFT code, r²SCAN0 relaxation (3 atoms, 5×5×5 k-mesh, 4 steps): 36 s on 16 vCPUs (Intel Xeon)"}, {"method": "r²SCANh", "program": "our DFT code", "values": {"volume": 20.8, "a": 6.296}, "minus_measured": {"volume": -0.12, "a": -0.012}, "volume_above_measured_percent": -0.6, "vCPU_hours": 0.94, "longest_run": "Our DFT code, r²SCANh single point (3 atoms, 5×5×5 k-mesh, spin-polarised): 63 s on 16 vCPUs (Intel Xeon)"}]}, "without_a_value": [{"methods": ["r²SCAN in ABINIT"], "why": "Our set-up doesn't run it."}, {"methods": ["SCAN in VASP"], "why": "Our set-up doesn't run it."}, {"methods": ["r²SCAN-L in VASP"], "why": "Our set-up doesn't run it."}, {"methods": ["OFR2 in VASP"], "why": "Our set-up doesn't run it."}]}